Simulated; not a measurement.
{"formula": "As2O3", "space_group": "P2_1/c", "property": "formation and cohesive energy", "units": {"formation energy": "eV per atom", "cohesive energy": "eV per atom"}, "notes": ["A measured enthalpy of formation is usually for about 298 K, and from the elements in their standard states. It includes zero-point motion and the heat that the compound and its elements take up from 0 K, which a calculated formation energy leaves out.", "The measured volume is a single paper's, mostly at room temperature, and other papers' can differ from it by 1 or 2%.", "The starting structure is a measured one from the Crystallography Open Database, with 20 atoms in the primitive cell.", "A method without structure_from relaxed the crystal itself. Its time sums all of its runs on this crystal, with any search of magnetic orders. A method with structure_from starts from that ground state, whose runs its time leaves out, and so does one with relaxed_again_from, which then relaxes the crystal by its own method. Runs on elements and free atoms, which many crystals share, are mostly left out too. Machines differ, so like runs' times can differ severalfold. K-points are counted before symmetry."], "caution": "Some of these results are doubtful; see the notes after them.", "measured": [{"quantity": "enthalpy of formation", "value": -1.357, "conditions": "at 298 K, taken here to be of the form with space group P2_1/c", "source": "assessed by Robie and Hemingway, U.S. Geological Survey Bulletin 2131, 1995"}, {"quantity": "cohesive energy", "value": 4.1, "conditions": "as an enthalpy, which we made from the first enthalpy of formation above and the elements' measured enthalpies of atomisation at 298 K", "source": "for the elements, O'Hare et al., Argonne National Laboratory report CONF-880810-2, quoting Berkowitz; Cox et al., CODATA Key Values for Thermodynamics, 1989", "remark": "Vibrations, and the free atoms' spin–orbit coupling, usually put such a value below the cohesive energy that is calculated without them, most of all with light or with heavy elements."}], "calculated": {"learned potentials": [{"method": "MACE-MPA-0 (a learned potential that was trained on PBE), at its own relaxed structure and not DFT's", "program": "UPET 0.3.1; MACE 0.3.16; ASE 3.30", "values": {"formation energy": -1.15}, "minus_measured": {"formation energy": 0.207}, "vCPU_hours": 0.7, "longest_run": "The learned potentials MACE-MPA-0, PET-MAD, PET-OMat and PET-OMATPES, relaxation in each (44 atoms): 2.5 min on 4 vCPUs (AMD EPYC)", "time_is_shared_with": ["PET-MAD", "PET-OMATPES", "PET-OMat"]}, {"method": "PET-MAD (a learned potential that was trained on r²SCAN), at its own relaxed structure and not DFT's", "program": "UPET 0.3.1; MACE 0.3.16; ASE 3.30", "values": {"formation energy": -1.252}, "minus_measured": {"formation energy": 0.105}, "vCPU_hours": 0.7, "longest_run": "The learned potentials MACE-MPA-0, PET-MAD, PET-OMat and PET-OMATPES, relaxation in each (44 atoms): 2.5 min on 4 vCPUs (AMD EPYC)", "time_is_shared_with": ["PET-OMATPES", "PET-OMat", "MACE-MPA-0"]}, {"method": "PET-OMat (a learned potential that was trained on PBE), at its own relaxed structure and not DFT's", "program": "UPET 0.3.1; MACE 0.3.16; ASE 3.30", "values": {"formation energy": -1.19}, "minus_measured": {"formation energy": 0.167}, "vCPU_hours": 0.7, "longest_run": "The learned potentials MACE-MPA-0, PET-MAD, PET-OMat and PET-OMATPES, relaxation in each (44 atoms): 2.5 min on 4 vCPUs (AMD EPYC)", "time_is_shared_with": ["PET-MAD", "PET-OMATPES", "MACE-MPA-0"]}, {"method": "PET-OMATPES (a learned potential that was trained on r²SCAN), at its own relaxed structure and not DFT's", "program": "UPET 0.3.1; MACE 0.3.16; ASE 3.30", "values": {"formation energy": -1.245}, "minus_measured": {"formation energy": 0.112}, "vCPU_hours": 0.7, "longest_run": "The learned potentials MACE-MPA-0, PET-MAD, PET-OMat and PET-OMATPES, relaxation in each (44 atoms): 2.5 min on 4 vCPUs (AMD EPYC)", "time_is_shared_with": ["PET-MAD", "PET-OMat", "MACE-MPA-0"]}], "the local density approximation": [{"method": "LDA", "program": "our DFT code", "notes": ["Its PAW files were made for PBE, and in tests two programs' LDA formation energies typically differed by 0.01 eV per atom, and by 0.02 in oxides."], "values": {"formation energy": -1.416}, "minus_measured": {"formation energy": -0.059}, "volume_above_measured_percent": -7.4, "vCPU_hours": 0.29, "longest_run": "Our DFT code, LDA relaxation (20 atoms, 30 k-points, 15 steps): 1.7 min on 4 vCPUs (AMD EPYC)"}], "GGAs": [{"method": "BLYP", "program": "our DFT code", "caution": "Some of these results are doubtful; see the notes after them.", "values": {"formation energy": -1.209}, "minus_measured": {"formation energy": 0.148}, "volume_above_measured_percent": 83.2, "vCPU_hours": 0.84, "longest_run": "Our DFT code, BLYP relaxation, unconverged (20 atoms, 30 k-points, 30 steps): 4.9 min on 4 vCPUs (AMD EPYC)"}, {"method": "PBE", "program": "VASP 6.6.1", "caution": "Some of these results are doubtful; see the notes after them.", "values": {"formation energy": -1.192}, "minus_measured": {"formation energy": 0.165}, "volume_above_measured_percent": 23.8}, {"method": "PBE", "program": "our DFT code", "caution": "Some of these results are doubtful; see the notes after them.", "values": {"formation energy": -1.192}, "minus_measured": {"formation energy": 0.165}, "volume_above_measured_percent": 23.0, "vCPU_hours": 0.4, "longest_run": "Our DFT code, PBE relaxation (20 atoms, 30 k-points, 22 steps): 3.1 min on 4 vCPUs (AMD EPYC)"}, {"method": "PBEsol", "program": "our DFT code", "values": {"formation energy": -1.221}, "minus_measured": {"formation energy": 0.136}, "volume_above_measured_percent": 1.7, "vCPU_hours": 0.31, "longest_run": "Our DFT code, PBEsol relaxation (20 atoms, 30 k-points, 13 steps): 94 s on 4 vCPUs (AMD EPYC)"}, {"method": "PBEsol", "program": "VASP 6.6.1", "values": {"formation energy": -1.231}, "minus_measured": {"formation energy": 0.126}, "volume_above_measured_percent": 2.0}, {"method": "revPBE", "program": "our DFT code", "caution": "Some of these results are doubtful; see the notes after them.", "values": {"formation energy": -1.089}, "minus_measured": {"formation energy": 0.268}, "volume_above_measured_percent": 65.7, "vCPU_hours": 1.1, "longest_run": "Our DFT code, revPBE relaxation, unconverged (20 atoms, 30 k-points, 31 steps): 12 min on 4 vCPUs (Intel Xeon)"}, {"method": "RPBE", "program": "our DFT code", "caution": "Some of these results are doubtful; see the notes after them.", "values": {"formation energy": -1.09}, "minus_measured": {"formation energy": 0.267}, "volume_above_measured_percent": 54.8, "vCPU_hours": 0.6, "longest_run": "Our DFT code, RPBE relaxation, unconverged (20 atoms, 30 k-points, 30 steps): 5.1 min on 4 vCPUs (AMD EPYC)"}], "GGAs with dispersion forces": [{"method": "BEEF-vdW", "program": "VASP 6.6.1", "values": {"formation energy": -1.201}, "minus_measured": {"formation energy": 0.156}, "volume_above_measured_percent": 22.5}, {"method": "optB86b-vdW", "program": "VASP 6.6.1", "values": {"formation energy": -1.284}, "minus_measured": {"formation energy": 0.073}, "volume_above_measured_percent": 1.4}, {"method": "optB88-vdW", "program": "VASP 6.6.1", "values": {"formation energy": -1.316}, "minus_measured": {"formation energy": 0.041}, "volume_above_measured_percent": 3.2}, {"method": "PBE+D3", "program": "our DFT code", "values": {"formation energy": -1.186}, "minus_measured": {"formation energy": 0.171}, "volume_above_measured_percent": 2.2, "vCPU_hours": 0.32, "longest_run": "Our DFT code, PBE+D3 relaxation (20 atoms, 30 k-points, 13 steps): 94 s on 4 vCPUs (AMD EPYC)"}, {"method": "rev-vdW-DF2", "program": "VASP 6.6.1", "values": {"formation energy": -1.271}, "minus_measured": {"formation energy": 0.086}, "volume_above_measured_percent": 3.2}, {"method": "revPBE+D3", "program": "our DFT code", "values": {"formation energy": -1.083}, "minus_measured": {"formation energy": 0.274}, "volume_above_measured_percent": -0.1, "vCPU_hours": 0.32, "longest_run": "Our DFT code, revPBE+D3 relaxation (20 atoms, 30 k-points, 16 steps): 2.1 min on 4 vCPUs (AMD EPYC)"}, {"method": "rVV10", "program": "VASP 6.6.1", "values": {"formation energy": -1.268}, "minus_measured": {"formation energy": 0.089}, "volume_above_measured_percent": 2.7}, {"method": "vdW-DF-cx", "program": "VASP 6.6.1", "values": {"formation energy": -1.24}, "minus_measured": {"formation energy": 0.117}, "volume_above_measured_percent": 0.0}, {"method": "vdW-DF2", "program": "VASP 6.6.1", "values": {"formation energy": -1.291}, "minus_measured": {"formation energy": 0.066}, "volume_above_measured_percent": 15.3}, {"method": "vdW-DF3-opt2", "program": "VASP 6.6.1", "values": {"formation energy": -1.297}, "minus_measured": {"formation energy": 0.06}, "volume_above_measured_percent": 1.5}, {"method": "BEEF-vdW, with its ensemble's spread", "program": "VASP 6.6.1", "relaxed_again_from": "r²SCAN+rVV10", "uncertainty_of_the_calculation": {"formation energy": 0.13}, "values": {"formation energy": -1.201}, "minus_measured": {"formation energy": 0.156}}], "meta-GGAs": [{"method": "LAK", "program": "VASP 6.6.1", "values": {"formation energy": -1.307}, "minus_measured": {"formation energy": 0.05}, "volume_above_measured_percent": 7.1}, {"method": "MS2", "program": "VASP 6.6.1", "values": {"formation energy": -1.295}, "minus_measured": {"formation energy": 0.062}, "volume_above_measured_percent": 8.5}, {"method": "revTPSS", "program": "VASP 6.6.1", "notes": ["In our tests this functional took one or more elements, which it isn't run on, to energies that seem too low by over 0.1 eV per atom. A compound could do the same."], "values": {"formation energy": -1.18}, "minus_measured": {"formation energy": 0.177}, "volume_above_measured_percent": 8.6}, {"method": "r²SCAN", "program": "our DFT code", "values": {"formation energy": -1.265, "cohesive energy": 4.12}, "minus_measured": {"formation energy": 0.092, "cohesive energy": 0.02}, "volume_above_measured_percent": 5.8, "vCPU_hours": 0.42, "longest_run": "Our DFT code, r²SCAN single point (20 atoms, 30 k-points, spin-polarised): 48 s on 4 vCPUs (AMD EPYC)", "notes_on_the_results": {"notes": ["Its formation energy is from black As (space group Cmce, not its usual form) and O₂ molecules."]}}, {"method": "r²SCAN", "program": "VASP 6.6.1", "values": {"formation energy": -1.258, "cohesive energy": 4.08}, "minus_measured": {"formation energy": 0.099, "cohesive energy": -0.02}, "volume_above_measured_percent": 5.7, "notes_on_the_results": {"notes": ["Its formation energy is from black As (space group Cmce, not its usual form) and O₂ molecules."]}}, {"method": "r²SCAN", "program": "ABINIT 10.8.3", "notes": ["With this program's PAW files, the formation energies of some oxides, nitrides and fluorides lay 0.04 to 0.07 eV per atom from another program's in tests."], "values": {"formation energy": -1.252}, "minus_measured": {"formation energy": 0.105}, "volume_above_measured_percent": 5.9, "notes_on_the_results": {"notes": ["Its formation energy is from black As (space group Cmce, not its usual form) and O₂ molecules."]}}, {"method": "r²SCAN+D3", "program": "our DFT code", "values": {"formation energy": -1.278}, "minus_measured": {"formation energy": 0.079}, "volume_above_measured_percent": 0.5, "vCPU_hours": 0.4, "longest_run": "Our DFT code, r²SCAN+D3 single point (20 atoms, 30 k-points, spin-polarised): 46 s on 4 vCPUs (AMD EPYC)"}, {"method": "r²SCAN+D4", "program": "our DFT code", "values": {"formation energy": -1.293}, "minus_measured": {"formation energy": 0.064}, "volume_above_measured_percent": 0.8, "vCPU_hours": 0.37, "longest_run": "Our DFT code, r²SCAN+D4 single point (20 atoms, 30 k-points, spin-polarised): 48 s on 4 vCPUs (AMD EPYC)"}, {"method": "r²SCAN+rVV10", "program": "our DFT code", "values": {"formation energy": -1.299, "cohesive energy": 4.23}, "minus_measured": {"formation energy": 0.058, "cohesive energy": 0.13}, "volume_above_measured_percent": -0.6, "vCPU_hours": 0.69, "longest_run": "Our DFT code, r²SCAN+rVV10 relaxation (20 atoms, 30 k-points, 11 steps): 50 s on 16 vCPUs (AMD EPYC)"}, {"method": "SCAN", "program": "VASP 6.6.1", "values": {"formation energy": -1.288}, "minus_measured": {"formation energy": 0.069}, "volume_above_measured_percent": 4.0}], "hybrid functionals": [{"method": "B3LYP", "program": "our DFT code", "caution": "Some of these results are doubtful; see the notes after them.", "values": {"formation energy": -1.255}, "minus_measured": {"formation energy": 0.102}, "volume_above_measured_percent": 69.4, "vCPU_hours": 10, "longest_run": "Our DFT code, B3LYP relaxation (20 atoms, 12 k-points, 41 steps): 33 min on 16 vCPUs (AMD EPYC)"}, {"method": "HSE06", "program": "our DFT code", "values": {"formation energy": -1.202}, "minus_measured": {"formation energy": 0.155}, "volume_above_measured_percent": 18.5, "vCPU_hours": 3.3, "longest_run": "Our DFT code, HSE06 relaxation (20 atoms, 12 k-points, 12 steps): 8.5 min on 16 vCPUs (AMD EPYC)"}, {"method": "HSE06", "program": "VASP 6.6.1", "values": {"formation energy": -1.212}, "minus_measured": {"formation energy": 0.145}, "volume_above_measured_percent": 18.7}, {"method": "HSE06+D3", "program": "our DFT code", "values": {"formation energy": -1.193}, "minus_measured": {"formation energy": 0.164}, "volume_above_measured_percent": -1.0, "vCPU_hours": 2.0, "longest_run": "Our DFT code, HSE06+D3 relaxation (20 atoms, 12 k-points, 9 steps): 3.6 min on 16 vCPUs (AMD EPYC)"}, {"method": "HSEsol", "program": "our DFT code", "values": {"formation energy": -1.25}, "minus_measured": {"formation energy": 0.107}, "volume_above_measured_percent": 2.7, "vCPU_hours": 1.9, "longest_run": "Our DFT code, HSEsol relaxation (20 atoms, 12 k-points, 7 steps): 4.2 min on 16 vCPUs (AMD EPYC)"}, {"method": "PBE0", "program": "our DFT code", "values": {"formation energy": -1.207}, "minus_measured": {"formation energy": 0.15}, "volume_above_measured_percent": 18.1, "vCPU_hours": 4.1, "longest_run": "Our DFT code, PBE0 relaxation (20 atoms, 12 k-points, 13 steps): 10 min on 16 vCPUs (AMD EPYC)"}, {"method": "r²SCAN0", "program": "our DFT code", "values": {"formation energy": -1.258}, "minus_measured": {"formation energy": 0.099}, "volume_above_measured_percent": 5.2, "vCPU_hours": 2.8, "longest_run": "Our DFT code, r²SCAN0 relaxation (20 atoms, 12 k-points, 9 steps): 7.8 min on 16 vCPUs (AMD EPYC)"}, {"method": "r²SCANh", "program": "our DFT code", "values": {"formation energy": -1.26}, "minus_measured": {"formation energy": 0.097}, "volume_above_measured_percent": 5.6, "vCPU_hours": 1.5, "longest_run": "Our DFT code, r²SCANh relaxation (20 atoms, 12 k-points, 6 steps): 3.3 min on 16 vCPUs (AMD EPYC)"}], "the RPA": [{"method": "RPA", "program": "VASP 6.6.1", "structure_from": "r²SCAN+rVV10", "uncertainty_of_the_calculation": {"formation energy": 0.03, "cohesive energy": 0.05}, "notes": ["The RPA's orbitals, r²SCAN's and not PBEsol's, were chosen here partly because they matched measured energies and volumes slightly better, in tests that may have included this crystal."], "values": {"formation energy": -1.36, "cohesive energy": 3.96}, "minus_measured": {"formation energy": 0.0, "cohesive energy": -0.14}, "notes_on_the_results": {"notes": ["This run leaves out the correlation of the outer core of As, which matters in bonds to O or F, and its stated errors have no allowance for that. In our tests on compounds of As(V), VASP's RPA bound them 0.3 to 0.7 eV for each As more strongly than a second program, or than its own runs with that core, and As(III) wasn't tested."]}}], "quantum Monte Carlo and coupled clusters": [{"method": "diffusion Monte Carlo", "program": "QMCPACK 4.4.0; Quantum ESPRESSO 7.5", "structure_from": "r²SCAN+rVV10", "uncertainty_of_the_calculation": {"cohesive energy": 0.08}, "values": {"cohesive energy": 4.09}, "minus_measured": {"cohesive energy": -0.01}}]}, "without_a_value": [{"methods": ["AM05 in VASP"], "why": "It gave no result. The electrons did not reach self-consistency."}, {"methods": ["r²SCAN-L in VASP"], "why": "Our set-up doesn't run it."}, {"methods": ["OFR2 in VASP"], "why": "Our set-up doesn't run it."}, {"methods": ["AFQMC on cohesion"], "why": "Our set-up doesn't run it: Its cell has over 96 electrons to be walked, which is too many for the memory that a run is given here, in the larger basis that a cohesive energy needs."}], "notes_on_the_results": {"notes_on_several_methods": [{"methods": ["BLYP", "revPBE", "RPBE", "B3LYP"], "note": "Its relaxation moved far from the starting structure, so its bonding may differ from the real crystal's."}, {"methods": ["BLYP", "PBE", "revPBE", "RPBE", "B3LYP"], "note": "Its layers, chains or molecules are all but unbound in this functional, so its volume probably depends on where the relaxation stopped."}]}}